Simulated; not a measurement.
{"formula": "Y3Al5O12", "space_group": "Ia-3d", "property": "permittivity and refractive index", "units": {}, "notes": ["An index that is measured with visible or near-infrared light lies above its long-wavelength limit, and the more so the nearer the light is to the gap.", "The starting structure is a measured one from the Crystallography Open Database, with 80 atoms in the primitive cell.", "A method without structure_from relaxed the crystal itself. Its time sums all of its runs on this crystal, with any search of magnetic orders. A method with structure_from starts from that ground state, whose runs its time leaves out, and so does one with relaxed_again_from, which then relaxes the crystal by its own method. Runs on elements and free atoms, which many crystals share, are mostly left out too. Machines differ, so like runs' times can differ severalfold. K-points are counted before symmetry."], "notes_on_several_methods": [{"methods": ["B3LYP, of the electrons alone, at long wavelengths", "HSE06+D3, of the electrons alone, at long wavelengths", "HSE06, of the electrons alone, at long wavelengths", "HSEsol, of the electrons alone, at long wavelengths", "PBE0, of the electrons alone, at long wavelengths", "r²SCAN0, of the electrons alone, at long wavelengths", "r²SCANh, of the electrons alone, at long wavelengths"], "note": "The force constants come from a coarser k-mesh than usual, and are corrected by the change that r²SCAN shows between the two."}], "measured": [{"quantity": "refractive index", "value": 1.804, "conditions": "for light of 2,000 nm, by minimum deviation in a prism, on a single crystal", "source": "Bond, Journal of Applied Physics, 1965"}], "calculated": {"the local density approximation": [{"method": "LDA, of the electrons alone, at long wavelengths", "program": "our DFT code", "structure_from": "LDA", "calculation": "the dielectric response", "values": {"refractive index": 1.91}, "minus_measured": {"refractive index": 0.11}, "vCPU_hours": 0.98, "longest_run": "Our DFT code, LDA DFPT Γ-point phonons, permittivity and Born charges with their ground state (80 atoms, 3×3×3 k-mesh, further k-points of its own for the field's response): 3.7 min on 16 vCPUs (Intel Xeon)"}], "GGAs": [{"method": "BLYP, of the electrons alone, at long wavelengths", "program": "our DFT code", "structure_from": "BLYP", "calculation": "the dielectric response", "values": {"refractive index": 1.88}, "minus_measured": {"refractive index": 0.08}, "vCPU_hours": 0.98, "longest_run": "Our DFT code, BLYP DFPT Γ-point phonons, permittivity and Born charges with their ground state (80 atoms, 3×3×3 k-mesh, further k-points of its own for the field's response): 3.7 min on 16 vCPUs (Intel Xeon)"}, {"method": "PBE, of the electrons alone, at long wavelengths", "program": "our DFT code", "structure_from": "PBE", "calculation": "the dielectric response", "values": {"refractive index": 1.91}, "minus_measured": {"refractive index": 0.11}, "vCPU_hours": 3.9, "longest_run": "Our DFT code, PBE DFPT Γ-point phonons, permittivity and Born charges with their ground state (80 atoms, 3×3×3 k-mesh): 15 min on 16 vCPUs (AMD EPYC)"}, {"method": "PBEsol, of the electrons alone, at long wavelengths", "program": "our DFT code", "structure_from": "PBEsol", "calculation": "the dielectric response", "values": {"refractive index": 1.92}, "minus_measured": {"refractive index": 0.12}, "vCPU_hours": 0.57, "longest_run": "Our DFT code, PBEsol DFPT Γ-point phonons, permittivity and Born charges with their ground state (80 atoms, 3×3×3 k-mesh, 3×3×3 k-mesh for the density and further k-points of its own for the field's response): 2.1 min on 16 vCPUs (AMD EPYC)"}, {"method": "PBEsol, on the structure from r²SCAN, of the electrons alone, at long wavelengths", "program": "our DFT code", "structure_from": "r²SCAN", "calculation": "the electrons' response", "values": {"refractive index": 1.92}, "minus_measured": {"refractive index": 0.12}, "vCPU_hours": 0.13, "longest_run": "Our DFT code, PBEsol DFPT permittivity and Born charges with their ground state (80 atoms, 3×3×3 k-mesh, 3×3×3 k-mesh for the density and further k-points of its own for the field's response): 27 s on 16 vCPUs (AMD EPYC)"}, {"method": "revPBE, of the electrons alone, at long wavelengths", "program": "our DFT code", "structure_from": "revPBE", "calculation": "the dielectric response", "values": {"refractive index": 1.9}, "minus_measured": {"refractive index": 0.1}, "vCPU_hours": 0.91, "longest_run": "Our DFT code, revPBE DFPT Γ-point phonons, permittivity and Born charges with their ground state (80 atoms, 3×3×3 k-mesh, further k-points of its own for the field's response): 3.4 min on 16 vCPUs (Intel Xeon)"}, {"method": "RPBE, of the electrons alone, at long wavelengths", "program": "our DFT code", "structure_from": "RPBE", "calculation": "the dielectric response", "values": {"refractive index": 1.9}, "minus_measured": {"refractive index": 0.1}, "vCPU_hours": 2.7, "longest_run": "Our DFT code, RPBE DFPT Γ-point phonons, permittivity and Born charges with their ground state (80 atoms, 3×3×3 k-mesh, further k-points of its own for the field's response): 10 min on 16 vCPUs (Intel Xeon)"}], "GGAs with dispersion forces": [{"method": "PBE+D3, of the electrons alone, at long wavelengths", "program": "our DFT code", "structure_from": "PBE+D3", "calculation": "the dielectric response", "values": {"refractive index": 1.9}, "minus_measured": {"refractive index": 0.1}, "vCPU_hours": 8.2, "longest_run": "Our DFT code, PBE+D3 DFPT Γ-point phonons, permittivity and Born charges with their ground state (80 atoms, 3×3×3 k-mesh): 31 min on 16 vCPUs (Intel Xeon)"}, {"method": "revPBE+D3, of the electrons alone, at long wavelengths", "program": "our DFT code", "structure_from": "revPBE+D3", "calculation": "the dielectric response", "values": {"refractive index": 1.9}, "minus_measured": {"refractive index": 0.1}, "vCPU_hours": 1.4, "longest_run": "Our DFT code, revPBE+D3 DFPT Γ-point phonons, permittivity and Born charges with their ground state (80 atoms, 3×3×3 k-mesh, further k-points of its own for the field's response): 5.3 min on 16 vCPUs (Intel Xeon)"}], "meta-GGAs": [{"method": "r²SCAN with independent particles and r²SCAN's gap, at 589 nm", "program": "our DFT code", "structure_from": "r²SCAN", "calculation": "an absorption spectrum", "qualified_as": {"refractive index": "not at the measured wavelength"}, "values": {"refractive index": 1.87}, "vCPU_hours": 3.8, "longest_run": "Our DFT code, r²SCAN single point with independent-particle optics (80 atoms, 3×3×3 k-mesh, 262 empty bands): 14 min on 16 vCPUs (Intel Xeon)", "time_is_shared_with": ["r²SCAN with independent particles and r²SCAN's gap, at long wavelengths"]}, {"method": "r²SCAN with independent particles and r²SCAN's gap, at long wavelengths", "program": "our DFT code", "structure_from": "r²SCAN", "calculation": "an absorption spectrum", "values": {"refractive index": 1.85}, "minus_measured": {"refractive index": 0.05}, "vCPU_hours": 3.8, "longest_run": "Our DFT code, r²SCAN single point with independent-particle optics (80 atoms, 3×3×3 k-mesh, 262 empty bands): 14 min on 16 vCPUs (Intel Xeon)", "time_is_shared_with": ["r²SCAN with independent particles and r²SCAN's gap, at 589 nm"]}, {"method": "r²SCAN+D3, of the electrons alone, at long wavelengths", "program": "our DFT code", "structure_from": "r²SCAN+D3", "calculation": "the dielectric response", "values": {"refractive index": 1.84}, "minus_measured": {"refractive index": 0.04}, "vCPU_hours": 0.63, "longest_run": "Our DFT code, r²SCAN+D3 DFPT Γ-point phonons, permittivity and Born charges with their ground state (80 atoms, 3×3×3 k-mesh, further k-points of its own for the field's response): 2.4 min on 16 vCPUs (AMD EPYC)"}, {"method": "r²SCAN, of the electrons alone, at long wavelengths", "program": "our DFT code", "structure_from": "r²SCAN", "calculation": "the dielectric response", "values": {"refractive index": 1.84}, "minus_measured": {"refractive index": 0.04}, "H100_GPU_hours": 0.068, "longest_run": "Our DFT code, r²SCAN DFPT Γ-point phonons, permittivity and Born charges with their ground state (80 atoms, 3×3×3 k-mesh): 4.1 min on one H100 GPU"}, {"method": "r²SCAN, of the electrons alone, at long wavelengths", "program": "VASP 6.6.1", "structure_from": "r²SCAN", "calculation": "the dielectric response", "notes": ["VASP calculated the response to a field from finite fields, and the vibrations at Γ from displacements in r²SCAN, for the crystal as our DFT code relaxed it."], "values": {"refractive index": 1.84}, "minus_measured": {"refractive index": 0.04}}, {"method": "r²SCAN, of the electrons alone, at long wavelengths", "program": "our DFT code", "structure_from": "r²SCAN+rVV10", "calculation": "the dielectric response", "values": {"refractive index": 1.84}, "minus_measured": {"refractive index": 0.04}, "vCPU_hours": 1.2, "longest_run": "Our DFT code, r²SCAN+rVV10 finite-difference Γ-point phonons with their ground state (80 atoms, 3×3×3 k-mesh): 3.9 min on 16 vCPUs (AMD EPYC)"}, {"method": "r²SCAN, of the electrons alone, at long wavelengths", "program": "our DFT code", "structure_from": "r²SCAN+D4", "calculation": "the dielectric response", "values": {"refractive index": 1.84}, "minus_measured": {"refractive index": 0.04}, "vCPU_hours": 3.6, "longest_run": "Our DFT code, r²SCAN+D4 finite-difference Γ-point phonons with their ground state (80 atoms, 3×3×3 k-mesh): 12 min on 16 vCPUs (Intel Xeon)"}, {"method": "r²SCAN, on the structure from r²SCAN, of the electrons alone, at long wavelengths", "program": "our DFT code", "structure_from": "r²SCAN", "calculation": "the electrons' response", "values": {"refractive index": 1.84}, "minus_measured": {"refractive index": 0.04}, "vCPU_hours": 0.26, "longest_run": "Our DFT code, r²SCAN DFPT permittivity and Born charges with their ground state (80 atoms, 3×3×3 k-mesh, 3×3×3 k-mesh for the density and further k-points of its own for the field's response): 52 s on 16 vCPUs (Intel Xeon)"}], "hybrid functionals": [{"method": "B3LYP, of the electrons alone, at long wavelengths", "program": "our DFT code", "structure_from": "B3LYP", "calculation": "the dielectric response", "values": {"refractive index": 1.81}, "minus_measured": {"refractive index": 0.01}, "vCPU_hours": 78, "longest_run": "Our DFT code, B3LYP DFPT Γ-point phonons with their ground state (80 atoms, 2×2×2 k-mesh): 2.1 h on 32 vCPUs (AMD EPYC)"}, {"method": "HSE06+D3, of the electrons alone, at long wavelengths", "program": "our DFT code", "structure_from": "HSE06+D3", "calculation": "the dielectric response", "values": {"refractive index": 1.82}, "minus_measured": {"refractive index": 0.02}, "vCPU_hours": 13, "longest_run": "Our DFT code, HSE06+D3 DFPT Γ-point phonons with their ground state (80 atoms, 2×2×2 k-mesh): 15 min on 32 vCPUs (Intel Xeon)"}, {"method": "HSE06, of the electrons alone, at long wavelengths", "program": "our DFT code", "structure_from": "HSE06", "calculation": "the dielectric response", "values": {"refractive index": 1.82}, "minus_measured": {"refractive index": 0.02}, "vCPU_hours": 8.3, "longest_run": "Our DFT code, HSE06 DFPT Γ-point phonons with their ground state (80 atoms, 2×2×2 k-mesh): 7.5 min on 32 vCPUs (AMD EPYC)"}, {"method": "HSE06, on the structure from r²SCAN, of the electrons alone, at long wavelengths", "program": "our DFT code", "structure_from": "r²SCAN", "calculation": "the electrons' response", "values": {"refractive index": 1.82}, "minus_measured": {"refractive index": 0.02}, "vCPU_hours": 4.7, "longest_run": "Our DFT code, HSE06 DFPT permittivity and Born charges with their ground state (80 atoms, 2×2×2 k-mesh): 8.4 min on 32 vCPUs (Intel Xeon)"}, {"method": "HSEsol, of the electrons alone, at long wavelengths", "program": "our DFT code", "structure_from": "HSEsol", "calculation": "the dielectric response", "values": {"refractive index": 1.82}, "minus_measured": {"refractive index": 0.02}, "vCPU_hours": 49, "longest_run": "Our DFT code, HSEsol DFPT Γ-point phonons with their ground state (80 atoms, 2×2×2 k-mesh): 84 min on 32 vCPUs (AMD EPYC)"}, {"method": "PBE0, of the electrons alone, at long wavelengths", "program": "our DFT code", "structure_from": "PBE0", "calculation": "the dielectric response", "values": {"refractive index": 1.81}, "minus_measured": {"refractive index": 0.01}, "vCPU_hours": 86, "longest_run": "Our DFT code, PBE0 DFPT Γ-point phonons with their ground state (80 atoms, 2×2×2 k-mesh): 2.6 h on 32 vCPUs (Intel Xeon)"}, {"method": "r²SCAN with independent particles and HSE06's gap, at 589 nm", "program": "our DFT code", "structure_from": "r²SCAN", "calculation": "an absorption spectrum", "qualified_as": {"refractive index": "not at the measured wavelength"}, "values": {"refractive index": 1.81}, "vCPU_hours": 1.7, "longest_run": "Our DFT code, r²SCAN single point with independent-particle optics (80 atoms, 3×3×3 k-mesh, 262 empty bands): 4.7 min on 16 vCPUs (AMD EPYC)", "time_is_shared_with": ["r²SCAN with independent particles and HSE06's gap, at long wavelengths"]}, {"method": "r²SCAN with independent particles and HSE06's gap, at long wavelengths", "program": "our DFT code", "structure_from": "r²SCAN", "calculation": "an absorption spectrum", "values": {"refractive index": 1.79}, "minus_measured": {"refractive index": -0.01}, "vCPU_hours": 1.7, "longest_run": "Our DFT code, r²SCAN single point with independent-particle optics (80 atoms, 3×3×3 k-mesh, 262 empty bands): 4.7 min on 16 vCPUs (AMD EPYC)", "time_is_shared_with": ["r²SCAN with independent particles and HSE06's gap, at 589 nm"]}, {"method": "r²SCAN0, of the electrons alone, at long wavelengths", "program": "our DFT code", "structure_from": "r²SCAN0", "calculation": "the dielectric response", "values": {"refractive index": 1.78}, "minus_measured": {"refractive index": -0.02}, "vCPU_hours": 52, "longest_run": "Our DFT code, r²SCAN0 DFPT Γ-point phonons with their ground state (80 atoms, 2×2×2 k-mesh): 89 min on 32 vCPUs (AMD EPYC)"}, {"method": "r²SCANh, of the electrons alone, at long wavelengths", "program": "our DFT code", "structure_from": "r²SCANh", "calculation": "the dielectric response", "values": {"refractive index": 1.82}, "minus_measured": {"refractive index": 0.02}, "vCPU_hours": 53, "longest_run": "Our DFT code, r²SCANh DFPT Γ-point phonons with their ground state (80 atoms, 2×2×2 k-mesh): 91 min on 32 vCPUs (AMD EPYC)"}], "GW and the Bethe–Salpeter equation": [{"method": "r²SCAN with independent particles and G₀W₀'s gap, at 589 nm", "program": "our DFT code", "structure_from": "r²SCAN", "calculation": "an absorption spectrum", "qualified_as": {"refractive index": "not at the measured wavelength"}, "notes": ["A shift to G₀W₀'s gap, with no excitons to draw the absorption back down, tends to make the index and its dispersion too low, most where the gap is wide."], "values": {"refractive index": 1.75}, "vCPU_hours": 12, "longest_run": "Our DFT code, r²SCAN single point with independent-particle optics (80 atoms, 3×3×3 k-mesh, 262 empty bands): 13 min on 16 vCPUs (Intel Xeon)", "time_is_shared_with": ["r²SCAN with independent particles and G₀W₀'s gap, at long wavelengths"]}, {"method": "r²SCAN with independent particles and G₀W₀'s gap, at long wavelengths", "program": "our DFT code", "structure_from": "r²SCAN", "calculation": "an absorption spectrum", "notes": ["A shift to G₀W₀'s gap, with no excitons to draw the absorption back down, tends to make the index and its dispersion too low, most where the gap is wide."], "values": {"refractive index": 1.74}, "minus_measured": {"refractive index": -0.06}, "vCPU_hours": 12, "longest_run": "Our DFT code, r²SCAN single point with independent-particle optics (80 atoms, 3×3×3 k-mesh, 262 empty bands): 13 min on 16 vCPUs (Intel Xeon)", "time_is_shared_with": ["r²SCAN with independent particles and G₀W₀'s gap, at 589 nm"]}]}}